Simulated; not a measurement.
{"formula": "K3NaSn3Se8", "space_group": "P4/nbm", "property": "cell", "units": {"volume": "Å³ per atom", "a": "Å", "c": "Å"}, "notes": ["The measured volume is a single paper's, mostly at room temperature, and other papers' can differ from it by 1 or 2%.", "A calculated cell leaves out zero-point and thermal expansion, unless its method names them.", "The starting structure is a measured one from the Crystallography Open Database, with 30 atoms in the primitive cell.", "A method without structure_from relaxed the crystal itself. Its time sums all of its runs on this crystal, with any search of magnetic orders. A method with structure_from starts from that ground state, whose runs its time leaves out, and so does one with relaxed_again_from, which then relaxes the crystal by its own method. Runs on elements and free atoms, which many crystals share, are mostly left out too. Machines differ, so like runs' times can differ severalfold. K-points are counted before symmetry."], "measured": [{"quantity": "volume", "value": 30.06, "conditions": "at an unlisted temperature", "source": "Chen et al., Acta Crystallographica C, 2000; COD 2011406"}, {"quantity": "a", "value": 8.121, "conditions": "at an unlisted temperature", "source": "Chen et al., Acta Crystallographica C, 2000; COD 2011406"}, {"quantity": "c", "value": 13.672, "conditions": "at an unlisted temperature", "source": "Chen et al., Acta Crystallographica C, 2000; COD 2011406"}], "calculated": {"the local density approximation": [{"method": "LDA", "program": "our DFT code", "values": {"volume": 27.96, "a": 7.885, "c": 13.492}, "minus_measured": {"volume": -2.1, "a": -0.236, "c": -0.18}, "volume_above_measured_percent": -7.0, "vCPU_hours": 0.38, "longest_run": "Our DFT code, LDA single point (30 atoms, 18 k-points, spin-polarised): 71 s on 4 vCPUs (Intel Xeon)"}], "GGAs": [{"method": "AM05", "program": "VASP 6.6.1", "values": {"volume": 31.43, "a": 8.273, "c": 13.777}, "minus_measured": {"volume": 1.37, "a": 0.152, "c": 0.105}, "volume_above_measured_percent": 4.6}, {"method": "BLYP", "program": "our DFT code", "values": {"volume": 35.63, "a": 8.677, "c": 14.196}, "minus_measured": {"volume": 5.57, "a": 0.556, "c": 0.524}, "volume_above_measured_percent": 18.5, "vCPU_hours": 0.63, "longest_run": "Our DFT code, BLYP single point (30 atoms, 18 k-points, spin-polarised): 75 s on 4 vCPUs (Intel Xeon)"}, {"method": "PBE", "program": "VASP 6.6.1", "values": {"volume": 32.54, "a": 8.375, "c": 13.92}, "minus_measured": {"volume": 2.48, "a": 0.254, "c": 0.248}, "volume_above_measured_percent": 8.3}, {"method": "PBE", "program": "our DFT code", "values": {"volume": 32.52, "a": 8.371, "c": 13.923}, "minus_measured": {"volume": 2.46, "a": 0.25, "c": 0.251}, "volume_above_measured_percent": 8.2, "vCPU_hours": 0.42, "longest_run": "Our DFT code, PBE single point (30 atoms, 75 k-points): 52 s on 4 vCPUs (Intel Xeon)"}, {"method": "PBEsol", "program": "our DFT code", "values": {"volume": 29.86, "a": 8.087, "c": 13.697}, "minus_measured": {"volume": -0.2, "a": -0.034, "c": 0.025}, "volume_above_measured_percent": -0.7, "vCPU_hours": 0.56, "longest_run": "Our DFT code, PBEsol single point (30 atoms, 18 k-points, spin-polarised): 75 s on 4 vCPUs (Intel Xeon)"}, {"method": "PBEsol", "program": "VASP 6.6.1", "values": {"volume": 29.86, "a": 8.089, "c": 13.69}, "minus_measured": {"volume": -0.2, "a": -0.032, "c": 0.018}, "volume_above_measured_percent": -0.7}, {"method": "revPBE", "program": "our DFT code", "values": {"volume": 35.31, "a": 8.665, "c": 14.108}, "minus_measured": {"volume": 5.25, "a": 0.544, "c": 0.436}, "volume_above_measured_percent": 17.5, "vCPU_hours": 0.46, "longest_run": "Our DFT code, revPBE single point (30 atoms, 18 k-points, spin-polarised): 75 s on 4 vCPUs (Intel Xeon)"}, {"method": "RPBE", "program": "our DFT code", "values": {"volume": 36.0, "a": 8.736, "c": 14.153}, "minus_measured": {"volume": 5.94, "a": 0.615, "c": 0.481}, "volume_above_measured_percent": 19.8, "vCPU_hours": 0.92, "longest_run": "Our DFT code, RPBE single point with band energies (30 atoms, 8 k-points, bands at 46 k-points): 89 s on 16 vCPUs (Intel Xeon)"}], "GGAs with dispersion forces": [{"method": "BEEF-vdW", "program": "VASP 6.6.1", "values": {"volume": 33.07, "a": 8.421, "c": 13.991}, "minus_measured": {"volume": 3.01, "a": 0.3, "c": 0.319}, "volume_above_measured_percent": 10.0}, {"method": "optB86b-vdW", "program": "VASP 6.6.1", "values": {"volume": 30.11, "a": 8.101, "c": 13.762}, "minus_measured": {"volume": 0.05, "a": -0.02, "c": 0.09}, "volume_above_measured_percent": 0.2}, {"method": "optB88-vdW", "program": "VASP 6.6.1", "values": {"volume": 30.58, "a": 8.147, "c": 13.822}, "minus_measured": {"volume": 0.52, "a": 0.026, "c": 0.15}, "volume_above_measured_percent": 1.7}, {"method": "PBE+D3", "program": "our DFT code", "values": {"volume": 29.63, "a": 8.059, "c": 13.687}, "minus_measured": {"volume": -0.43, "a": -0.062, "c": 0.015}, "volume_above_measured_percent": -1.4, "vCPU_hours": 0.53, "longest_run": "Our DFT code, PBE+D3 single point (30 atoms, 75 k-points): 47 s on 4 vCPUs (Intel Xeon)"}, {"method": "rev-vdW-DF2", "program": "VASP 6.6.1", "values": {"volume": 30.29, "a": 8.12, "c": 13.78}, "minus_measured": {"volume": 0.23, "a": -0.001, "c": 0.108}, "volume_above_measured_percent": 0.8}, {"method": "revPBE+D3", "program": "our DFT code", "values": {"volume": 29.17, "a": 8.009, "c": 13.646}, "minus_measured": {"volume": -0.89, "a": -0.112, "c": -0.026}, "volume_above_measured_percent": -2.9, "vCPU_hours": 0.67, "longest_run": "Our DFT code, revPBE+D3 single point (30 atoms, 18 k-points, spin-polarised): 76 s on 4 vCPUs (Intel Xeon)"}, {"method": "rVV10", "program": "VASP 6.6.1", "values": {"volume": 30.89, "a": 8.17, "c": 13.885}, "minus_measured": {"volume": 0.83, "a": 0.049, "c": 0.213}, "volume_above_measured_percent": 2.8}, {"method": "vdW-DF-cx", "program": "VASP 6.6.1", "values": {"volume": 29.96, "a": 8.085, "c": 13.75}, "minus_measured": {"volume": -0.1, "a": -0.036, "c": 0.078}, "volume_above_measured_percent": -0.3}, {"method": "vdW-DF2", "program": "VASP 6.6.1", "values": {"volume": 33.62, "a": 8.432, "c": 14.187}, "minus_measured": {"volume": 3.56, "a": 0.311, "c": 0.515}, "volume_above_measured_percent": 11.9}, {"method": "vdW-DF3-opt2", "program": "VASP 6.6.1", "values": {"volume": 29.86, "a": 8.074, "c": 13.742}, "minus_measured": {"volume": -0.2, "a": -0.047, "c": 0.07}, "volume_above_measured_percent": -0.7}], "meta-GGAs": [{"method": "LAK", "program": "VASP 6.6.1", "values": {"volume": 31.78, "a": 8.286, "c": 13.885}, "minus_measured": {"volume": 1.72, "a": 0.165, "c": 0.213}, "volume_above_measured_percent": 5.7}, {"method": "MS2", "program": "VASP 6.6.1", "values": {"volume": 30.96, "a": 8.199, "c": 13.818}, "minus_measured": {"volume": 0.9, "a": 0.078, "c": 0.146}, "volume_above_measured_percent": 3.0}, {"method": "r²SCAN", "program": "our DFT code", "values": {"volume": 31.18, "a": 8.235, "c": 13.795}, "minus_measured": {"volume": 1.12, "a": 0.114, "c": 0.123}, "volume_above_measured_percent": 3.8, "vCPU_hours": 0.79, "longest_run": "Our DFT code, r²SCAN single point (30 atoms, 18 k-points, spin-polarised): 60 s on 16 vCPUs (AMD EPYC)"}, {"method": "r²SCAN", "program": "VASP 6.6.1", "values": {"volume": 31.13, "a": 8.23, "c": 13.789}, "minus_measured": {"volume": 1.07, "a": 0.109, "c": 0.117}, "volume_above_measured_percent": 3.6}, {"method": "r²SCAN", "program": "ABINIT 10.8.3", "values": {"volume": 31.23, "a": 8.239, "c": 13.799}, "minus_measured": {"volume": 1.17, "a": 0.118, "c": 0.127}, "volume_above_measured_percent": 3.9}, {"method": "r²SCAN+D3", "program": "our DFT code", "values": {"volume": 29.97, "a": 8.103, "c": 13.695}, "minus_measured": {"volume": -0.09, "a": -0.018, "c": 0.023}, "volume_above_measured_percent": -0.3, "vCPU_hours": 1.1, "longest_run": "Our DFT code, r²SCAN+D3 single point with band energies (30 atoms, 18 k-points, bands at 46 k-points): 1.8 min on 16 vCPUs (Intel Xeon)"}, {"method": "r²SCAN+D4", "program": "our DFT code", "values": {"volume": 30.45, "a": 8.153, "c": 13.742}, "minus_measured": {"volume": 0.39, "a": 0.032, "c": 0.07}, "volume_above_measured_percent": 1.3, "vCPU_hours": 0.8, "longest_run": "Our DFT code, r²SCAN+D4 relaxation (30 atoms, 18 k-points, 6 steps): 62 s on 16 vCPUs (Intel Xeon)"}, {"method": "r²SCAN+rVV10", "program": "our DFT code", "values": {"volume": 29.99, "a": 8.1, "c": 13.712}, "minus_measured": {"volume": -0.07, "a": -0.021, "c": 0.04}, "volume_above_measured_percent": -0.2, "vCPU_hours": 0.65, "longest_run": "Our DFT code, r²SCAN+rVV10 single point (30 atoms, 18 k-points, spin-polarised): 61 s on 16 vCPUs (AMD EPYC)"}, {"method": "SCAN", "program": "VASP 6.6.1", "values": {"volume": 30.69, "a": 8.188, "c": 13.733}, "minus_measured": {"volume": 0.63, "a": 0.067, "c": 0.061}, "volume_above_measured_percent": 2.1}], "hybrid functionals": [{"method": "B3LYP", "program": "our DFT code", "values": {"volume": 34.21, "a": 8.553, "c": 14.031}, "minus_measured": {"volume": 4.15, "a": 0.432, "c": 0.359}, "volume_above_measured_percent": 13.8, "vCPU_hours": 2.3, "longest_run": "Our DFT code, B3LYP relaxation (30 atoms, 8 k-points, 6 steps): 1.9 min on 32 vCPUs (AMD EPYC)"}, {"method": "HSE06", "program": "our DFT code", "values": {"volume": 31.84, "a": 8.315, "c": 13.815}, "minus_measured": {"volume": 1.78, "a": 0.194, "c": 0.143}, "volume_above_measured_percent": 5.9, "vCPU_hours": 3.3, "longest_run": "Our DFT code, HSE06 relaxation (30 atoms, 8 k-points, 6 steps): 1.9 min on 32 vCPUs (AMD EPYC)"}, {"method": "HSE06", "program": "VASP 6.6.1", "values": {"volume": 31.61, "a": 8.289, "c": 13.801}, "minus_measured": {"volume": 1.55, "a": 0.168, "c": 0.129}, "volume_above_measured_percent": 5.2}, {"method": "HSE06+D3", "program": "our DFT code", "values": {"volume": 28.4, "a": 7.937, "c": 13.524}, "minus_measured": {"volume": -1.66, "a": -0.184, "c": -0.148}, "volume_above_measured_percent": -5.5, "vCPU_hours": 2.2, "longest_run": "Our DFT code, HSE06+D3 relaxation (30 atoms, 8 k-points, 7 steps): 1.9 min on 32 vCPUs (Intel Xeon)"}, {"method": "HSEsol", "program": "our DFT code", "values": {"volume": 30.12, "a": 8.132, "c": 13.665}, "minus_measured": {"volume": 0.06, "a": 0.011, "c": -0.007}, "volume_above_measured_percent": 0.2, "vCPU_hours": 6.7, "longest_run": "Our DFT code, HSEsol relaxation (30 atoms, 8 k-points, 5 steps): 8.7 min on 32 vCPUs (AMD EPYC)"}, {"method": "PBE0", "program": "our DFT code", "values": {"volume": 31.77, "a": 8.308, "c": 13.807}, "minus_measured": {"volume": 1.71, "a": 0.187, "c": 0.135}, "volume_above_measured_percent": 5.7, "vCPU_hours": 2.5, "longest_run": "Our DFT code, PBE0 relaxation (30 atoms, 8 k-points, 6 steps): 92 s on 32 vCPUs (AMD EPYC)"}, {"method": "r²SCAN0", "program": "our DFT code", "values": {"volume": 30.94, "a": 8.219, "c": 13.742}, "minus_measured": {"volume": 0.88, "a": 0.098, "c": 0.07}, "volume_above_measured_percent": 2.9, "vCPU_hours": 2.7, "longest_run": "Our DFT code, r²SCAN0 relaxation (30 atoms, 8 k-points, 6 steps): 1.8 min on 32 vCPUs (AMD EPYC)"}, {"method": "r²SCANh", "program": "our DFT code", "values": {"volume": 31.1, "a": 8.23, "c": 13.773}, "minus_measured": {"volume": 1.04, "a": 0.109, "c": 0.101}, "volume_above_measured_percent": 3.5, "vCPU_hours": 2.4, "longest_run": "Our DFT code, r²SCAN single point with band energies (30 atoms, 18 k-points, bands at 46 k-points): 99 s on 16 vCPUs (Intel Xeon)"}]}, "without_a_value": [{"methods": ["revTPSS in VASP"], "why": "Our set-up doesn't run it."}, {"methods": ["r²SCAN-L in VASP"], "why": "Our set-up doesn't run it."}, {"methods": ["OFR2 in VASP"], "why": "Our set-up doesn't run it."}]}